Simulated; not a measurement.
{"formula": "CuI", "space_group": "F-43m", "property": "permittivity and refractive index", "units": {}, "notes": ["A static permittivity can change greatly with temperature where a phonon is soft.", "An index that is measured with visible or near-infrared light lies above its long-wavelength limit, and the more so the nearer the light is to the gap.", "The starting structure is a measured one from the Crystallography Open Database, with 2 atoms in the primitive cell.", "A method without structure_from relaxed the crystal itself. Its time sums all of its runs on this crystal, with any search of magnetic orders. A method with structure_from starts from that ground state, whose runs its time leaves out, and so does one with relaxed_again_from, which then relaxes the crystal by its own method. Runs on elements and free atoms, which many crystals share, are mostly left out too. Machines differ, so like runs' times can differ severalfold. K-points are counted before symmetry."], "caution": "Some of these results are doubtful; see the notes after them.", "measured": [{"quantity": "static permittivity", "value": 6.5, "source": "quoted by Willis et al., Chemistry of Materials, 2023"}, {"quantity": "electronic permittivity", "value": 4.84, "source": "quoted by Vardeny and Brafman, Physical Review B, 1980"}, {"quantity": "refractive index", "value": 2.313, "conditions": "for light of 671 nm", "source": "assessed by Fleischer et al., U.S. Geological Survey Bulletin 1627, 1984"}], "calculated": {"the local density approximation": [{"method": "LDA", "program": "our DFT code", "structure_from": "LDA", "calculation": "the dielectric response", "qualified_as": {"refractive index": "of the electrons alone, at long wavelengths; not at the measured wavelength"}, "caution": "Some of these results are doubtful; see the notes after them.", "values": {"static permittivity": 7.69, "electronic permittivity": 6.8, "refractive index": 2.61}, "minus_measured": {"static permittivity": 1.19, "electronic permittivity": 1.96}, "vCPU_hours": 0.098, "longest_run": "Our DFT code, LDA DFPT Γ-point phonons, permittivity and Born charges with their ground state (2 atoms, 432 k-points, 864-point k-mesh for the field's response in a reduced basis): 88 s on 4 vCPUs (Intel Xeon)", "notes_on_the_results": {"notes": ["In LDA, whose gaps are usually too narrow, the least direct gap is only 1.22 eV, so the index and the figures that follow from it may be too large."]}}], "GGAs": [{"method": "BLYP", "program": "our DFT code", "structure_from": "BLYP", "calculation": "the dielectric response", "qualified_as": {"refractive index": "of the electrons alone, at long wavelengths; not at the measured wavelength"}, "caution": "Some of these results are doubtful; see the notes after them.", "values": {"static permittivity": 9.37, "electronic permittivity": 6.11, "refractive index": 2.47}, "minus_measured": {"static permittivity": 2.87, "electronic permittivity": 1.27}, "vCPU_hours": 0.026, "longest_run": "Our DFT code, BLYP DFPT Γ-point phonons, permittivity and Born charges with their ground state (2 atoms, 7×7×7 k-mesh, 8×8×8 k-mesh for the field's response in a reduced basis): 23 s on 4 vCPUs (Intel Xeon)", "notes_on_the_results": {"notes": ["In BLYP, whose gaps are usually too narrow, the least direct gap is only 0.93 eV, so the index and the figures that follow from it may be too large."]}}, {"method": "PBE", "program": "our DFT code", "structure_from": "PBE", "calculation": "the dielectric response", "qualified_as": {"refractive index": "of the electrons alone, at long wavelengths; not at the measured wavelength"}, "caution": "Some of these results are doubtful; see the notes after them.", "values": {"static permittivity": 8.07, "electronic permittivity": 6.37, "refractive index": 2.52}, "minus_measured": {"static permittivity": 1.57, "electronic permittivity": 1.53}, "vCPU_hours": 0.017, "longest_run": "Our DFT code, PBE DFPT Γ-point phonons, permittivity and Born charges with their ground state (2 atoms, 7×7×7 k-mesh, 8×8×8 k-mesh for the field's response in a reduced basis): 15 s on 4 vCPUs (Intel Xeon)", "notes_on_the_results": {"notes": ["In PBE, whose gaps are usually too narrow, the least direct gap is only 1.10 eV, so the index and the figures that follow from it may be too large."]}}, {"method": "PBEsol", "program": "our DFT code", "structure_from": "PBEsol", "calculation": "the dielectric response", "qualified_as": {"refractive index": "of the electrons alone, at long wavelengths; not at the measured wavelength"}, "caution": "Some of these results are doubtful; see the notes after them.", "values": {"static permittivity": 7.77, "electronic permittivity": 6.7, "refractive index": 2.59}, "minus_measured": {"static permittivity": 1.27, "electronic permittivity": 1.86}, "vCPU_hours": 0.079, "longest_run": "Our DFT code, PBEsol DFPT Γ-point phonons, permittivity and Born charges with their ground state (2 atoms, 432 k-points, 1,296-point k-mesh for the field's response in a reduced basis): 71 s on 4 vCPUs (Intel Xeon)", "notes_on_the_results": {"notes": ["In PBEsol, whose gaps are usually too narrow, the least direct gap is only 1.17 eV, so the index and the figures that follow from it may be too large."]}}, {"method": "PBEsol", "program": "our DFT code", "structure_from": "r²SCAN+rVV10", "calculation": "the electrons' response", "qualified_as": {"electronic permittivity": "on the structure from r²SCAN+rVV10", "refractive index": "on the structure from r²SCAN+rVV10, of the electrons alone, at long wavelengths; not at the measured wavelength"}, "values": {"electronic permittivity": 6.66, "refractive index": 2.58}, "minus_measured": {"electronic permittivity": 1.82}, "vCPU_hours": 0.016, "longest_run": "Our DFT code, PBEsol DFPT permittivity and Born charges with their ground state (2 atoms, 7×7×7 k-mesh, 8×8×8 k-mesh for the field's response in a reduced basis): 13 s on 4 vCPUs (Intel Xeon)"}, {"method": "revPBE", "program": "our DFT code", "structure_from": "revPBE", "calculation": "the dielectric response", "qualified_as": {"refractive index": "of the electrons alone, at long wavelengths; not at the measured wavelength"}, "caution": "Some of these results are doubtful; see the notes after them.", "values": {"static permittivity": 8.36, "electronic permittivity": 6.11, "refractive index": 2.47}, "minus_measured": {"static permittivity": 1.86, "electronic permittivity": 1.27}, "vCPU_hours": 0.023, "longest_run": "Our DFT code, revPBE DFPT Γ-point phonons, permittivity and Born charges with their ground state (2 atoms, 7×7×7 k-mesh, 8×8×8 k-mesh for the field's response in a reduced basis): 21 s on 4 vCPUs (Intel Xeon)", "notes_on_the_results": {"notes": ["In revPBE, whose gaps are usually too narrow, the least direct gap is only 1.11 eV, so the index and the figures that follow from it may be too large."]}}, {"method": "RPBE", "program": "our DFT code", "structure_from": "RPBE", "calculation": "the dielectric response", "qualified_as": {"refractive index": "of the electrons alone, at long wavelengths; not at the measured wavelength"}, "caution": "Some of these results are doubtful; see the notes after them.", "values": {"static permittivity": 8.54, "electronic permittivity": 6.02, "refractive index": 2.45}, "minus_measured": {"static permittivity": 2.04, "electronic permittivity": 1.18}, "vCPU_hours": 0.022, "longest_run": "Our DFT code, RPBE DFPT Γ-point phonons, permittivity and Born charges with their ground state (2 atoms, 7×7×7 k-mesh, 8×8×8 k-mesh for the field's response in a reduced basis): 20 s on 4 vCPUs (Intel Xeon)", "notes_on_the_results": {"notes": ["In RPBE, whose gaps are usually too narrow, the least direct gap is only 1.11 eV, so the index and the figures that follow from it may be too large."]}}], "GGAs with dispersion forces": [{"method": "PBE+D3", "program": "our DFT code", "structure_from": "PBE+D3", "calculation": "the dielectric response", "qualified_as": {"refractive index": "of the electrons alone, at long wavelengths; not at the measured wavelength"}, "caution": "Some of these results are doubtful; see the notes after them.", "values": {"static permittivity": 7.6, "electronic permittivity": 6.47, "refractive index": 2.54}, "minus_measured": {"static permittivity": 1.1, "electronic permittivity": 1.63}, "vCPU_hours": 0.022, "longest_run": "Our DFT code, PBE+D3 DFPT Γ-point phonons, permittivity and Born charges with their ground state (2 atoms, 432 k-points, 864-point k-mesh for the field's response in a reduced basis): 20 s on 4 vCPUs (Intel Xeon)", "notes_on_the_results": {"notes": ["In PBE+D3, whose gaps are usually too narrow, the least direct gap is only 1.25 eV, so the index and the figures that follow from it may be too large."]}}, {"method": "revPBE+D3", "program": "our DFT code", "structure_from": "revPBE+D3", "calculation": "the dielectric response", "qualified_as": {"refractive index": "of the electrons alone, at long wavelengths; not at the measured wavelength"}, "caution": "Some of these results are doubtful; see the notes after them.", "values": {"static permittivity": 7.33, "electronic permittivity": 6.37, "refractive index": 2.52}, "minus_measured": {"static permittivity": 0.83, "electronic permittivity": 1.53}, "vCPU_hours": 0.026, "longest_run": "Our DFT code, revPBE+D3 DFPT Γ-point phonons, permittivity and Born charges with their ground state (2 atoms, 432 k-points, 864-point k-mesh for the field's response in a reduced basis): 23 s on 4 vCPUs (Intel Xeon)", "notes_on_the_results": {"notes": ["In revPBE+D3, whose gaps are usually too narrow, the least direct gap is only 1.40 eV, so the index and the figures that follow from it may be too large."]}}], "meta-GGAs": [{"method": "r²SCAN", "program": "our DFT code", "structure_from": "r²SCAN+rVV10", "calculation": "the dielectric response", "qualified_as": {"refractive index": "of the electrons alone, at long wavelengths; not at the measured wavelength"}, "values": {"electronic permittivity": 5.76, "refractive index": 2.4}, "minus_measured": {"electronic permittivity": 0.92}, "vCPU_hours": 0.052, "longest_run": "Our DFT code, r²SCAN DFPT permittivity and Born charges with their ground state (2 atoms, 7×7×7 k-mesh, 8×8×8 k-mesh for the field's response in a reduced basis): 30 s on 4 vCPUs (Intel Xeon)", "time_is_shared_with": ["r²SCAN+rVV10"]}, {"method": "r²SCAN", "program": "our DFT code", "structure_from": "r²SCAN", "calculation": "the dielectric response", "qualified_as": {"refractive index": "of the electrons alone, at long wavelengths; not at the measured wavelength"}, "values": {"static permittivity": 7.05, "electronic permittivity": 5.7, "refractive index": 2.39}, "minus_measured": {"static permittivity": 0.55, "electronic permittivity": 0.86}, "vCPU_hours": 0.046, "longest_run": "Our DFT code, r²SCAN DFPT Γ-point phonons, permittivity and Born charges with their ground state (2 atoms, 7×7×7 k-mesh, 8×8×8 k-mesh for the field's response in a reduced basis): 41 s on 4 vCPUs (Intel Xeon)"}, {"method": "r²SCAN", "program": "our DFT code", "structure_from": "r²SCAN+D4", "calculation": "the dielectric response", "qualified_as": {"refractive index": "of the electrons alone, at long wavelengths; not at the measured wavelength"}, "values": {"electronic permittivity": 5.74, "refractive index": 2.4}, "minus_measured": {"electronic permittivity": 0.9}, "vCPU_hours": 0.066, "longest_run": "Our DFT code, r²SCAN DFPT permittivity and Born charges with their ground state (2 atoms, 7×7×7 k-mesh, 8×8×8 k-mesh for the field's response in a reduced basis): 32 s on 4 vCPUs (Intel Xeon)", "time_is_shared_with": ["r²SCAN+D4"]}, {"method": "r²SCAN with spin–orbit coupling, by independent particles and with the shift to HSE06's gap", "program": "our DFT code", "structure_from": "r²SCAN+rVV10", "calculation": "an absorption spectrum with spin–orbit coupling", "values": {"electronic permittivity": 5.31}, "minus_measured": {"electronic permittivity": 0.47}, "vCPU_hours": 0.93, "longest_run": "Our DFT code, r²SCAN+SOC single point with independent-particle optics (2 atoms, 7×7×7 k-mesh, 42×42×42 k-mesh for the optics, 22 empty bands): 2.9 min on 16 vCPUs (AMD EPYC)", "time_is_shared_with": ["r²SCAN with spin–orbit coupling, by independent particles and with the shift to HSE06's gap, at 589 nm", "r²SCAN with spin–orbit coupling, by independent particles and with the shift to HSE06's gap, at long wavelengths"]}, {"method": "r²SCAN with spin–orbit coupling, by independent particles and with the shift to HSE06's gap, at 589 nm", "program": "our DFT code", "structure_from": "r²SCAN+rVV10", "calculation": "an absorption spectrum with spin–orbit coupling", "qualified_as": {"refractive index": "not at the measured wavelength"}, "values": {"refractive index": 2.43}, "vCPU_hours": 0.93, "longest_run": "Our DFT code, r²SCAN+SOC single point with independent-particle optics (2 atoms, 7×7×7 k-mesh, 42×42×42 k-mesh for the optics, 22 empty bands): 2.9 min on 16 vCPUs (AMD EPYC)", "time_is_shared_with": ["r²SCAN with spin–orbit coupling, by independent particles and with the shift to HSE06's gap", "r²SCAN with spin–orbit coupling, by independent particles and with the shift to HSE06's gap, at long wavelengths"]}, {"method": "r²SCAN with spin–orbit coupling, by independent particles and with the shift to HSE06's gap, at long wavelengths", "program": "our DFT code", "structure_from": "r²SCAN+rVV10", "calculation": "an absorption spectrum with spin–orbit coupling", "qualified_as": {"refractive index": "not at the measured wavelength"}, "values": {"refractive index": 2.31}, "vCPU_hours": 0.93, "longest_run": "Our DFT code, r²SCAN+SOC single point with independent-particle optics (2 atoms, 7×7×7 k-mesh, 42×42×42 k-mesh for the optics, 22 empty bands): 2.9 min on 16 vCPUs (AMD EPYC)", "time_is_shared_with": ["r²SCAN with spin–orbit coupling, by independent particles and with the shift to HSE06's gap", "r²SCAN with spin–orbit coupling, by independent particles and with the shift to HSE06's gap, at 589 nm"]}, {"method": "r²SCAN+D3", "program": "our DFT code", "structure_from": "r²SCAN+D3", "calculation": "the dielectric response", "qualified_as": {"refractive index": "of the electrons alone, at long wavelengths; not at the measured wavelength"}, "caution": "Some of these results are doubtful; see the notes after them.", "values": {"static permittivity": 6.91, "electronic permittivity": 5.76, "refractive index": 2.4}, "minus_measured": {"static permittivity": 0.41, "electronic permittivity": 0.92}, "vCPU_hours": 0.041, "longest_run": "Our DFT code, r²SCAN+D3 DFPT Γ-point phonons, permittivity and Born charges with their ground state (2 atoms, 7×7×7 k-mesh, 8×8×8 k-mesh for the field's response in a reduced basis): 37 s on 4 vCPUs (Intel Xeon)"}, {"method": "r²SCAN+D4", "program": "our DFT code", "structure_from": "r²SCAN+D4", "calculation": "the dielectric response", "values": {"static permittivity": 6.95}, "minus_measured": {"static permittivity": 0.45}, "vCPU_hours": 0.066, "longest_run": "Our DFT code, r²SCAN DFPT permittivity and Born charges with their ground state (2 atoms, 7×7×7 k-mesh, 8×8×8 k-mesh for the field's response in a reduced basis): 32 s on 4 vCPUs (Intel Xeon)", "time_is_shared_with": ["r²SCAN"]}, {"method": "r²SCAN+rVV10", "program": "our DFT code", "structure_from": "r²SCAN+rVV10", "calculation": "the dielectric response", "values": {"static permittivity": 6.91}, "minus_measured": {"static permittivity": 0.41}, "vCPU_hours": 0.052, "longest_run": "Our DFT code, r²SCAN DFPT permittivity and Born charges with their ground state (2 atoms, 7×7×7 k-mesh, 8×8×8 k-mesh for the field's response in a reduced basis): 30 s on 4 vCPUs (Intel Xeon)", "time_is_shared_with": ["r²SCAN"]}, {"method": "r²SCAN+rVV10", "program": "VASP 6.6.1", "structure_from": "r²SCAN+rVV10", "calculation": "the dielectric response", "qualified_as": {"refractive index": "of the electrons alone, at long wavelengths; not at the measured wavelength"}, "notes": ["VASP calculated the response to a field from finite fields, and the vibrations at Γ from displacements in r²SCAN+rVV10, for the crystal as our DFT code relaxed it."], "values": {"static permittivity": 6.94, "electronic permittivity": 5.77, "refractive index": 2.4}, "minus_measured": {"static permittivity": 0.44, "electronic permittivity": 0.93}}, {"method": "r²SCAN+rVV10 with independent particles and r²SCAN+rVV10's gap", "program": "our DFT code", "structure_from": "r²SCAN+rVV10", "calculation": "an absorption spectrum", "qualified_as": {"refractive index": "at long wavelengths; not at the measured wavelength"}, "values": {"electronic permittivity": 6.1, "refractive index": 2.47}, "minus_measured": {"electronic permittivity": 1.26}, "vCPU_hours": 0.027, "longest_run": "Our DFT code, r²SCAN+rVV10 single point with independent-particle optics (2 atoms, 7×7×7 k-mesh, 1 k-point for the optics, 5 empty bands): 16 s on 4 vCPUs (Intel Xeon)"}], "hybrid functionals": [{"method": "B3LYP", "program": "our DFT code", "structure_from": "B3LYP", "calculation": "the dielectric response", "qualified_as": {"refractive index": "of the electrons alone, at long wavelengths; not at the measured wavelength"}, "values": {"static permittivity": 7.44, "electronic permittivity": 4.8, "refractive index": 2.19}, "minus_measured": {"static permittivity": 0.94, "electronic permittivity": -0.04}, "vCPU_hours": 1.1, "longest_run": "Our DFT code, B3LYP DFPT permittivity and Born charges with their ground state (2 atoms, 8×8×8 k-mesh): 2.1 min on 16 vCPUs (Intel Xeon)"}, {"method": "HSE06", "program": "our DFT code", "structure_from": "HSE06", "calculation": "the dielectric response", "qualified_as": {"refractive index": "of the electrons alone, at long wavelengths; not at the measured wavelength"}, "values": {"static permittivity": 6.58, "electronic permittivity": 4.93, "refractive index": 2.22}, "minus_measured": {"static permittivity": 0.08, "electronic permittivity": 0.09}, "vCPU_hours": 0.52, "longest_run": "Our DFT code, HSE06 DFPT Γ-point phonons with their ground state (2 atoms, 7×7×7 k-mesh): 84 s on 16 vCPUs (Intel Xeon)"}, {"method": "HSE06", "program": "our DFT code", "structure_from": "r²SCAN+rVV10", "calculation": "the electrons' response", "qualified_as": {"electronic permittivity": "on the structure from r²SCAN+rVV10", "refractive index": "on the structure from r²SCAN+rVV10, of the electrons alone, at long wavelengths; not at the measured wavelength"}, "values": {"electronic permittivity": 5.11, "refractive index": 2.26}, "minus_measured": {"electronic permittivity": 0.27}, "vCPU_hours": 0.22, "longest_run": "Our DFT code, HSE06 DFPT permittivity and Born charges with their ground state (2 atoms, 5×5×5 k-mesh, 6×6×6 k-mesh for the field's response in a reduced basis, 3×3×3 k-mesh for the exact exchange in that response): 40 s on 16 vCPUs (Intel Xeon)"}, {"method": "HSE06+D3", "program": "our DFT code", "structure_from": "HSE06+D3", "calculation": "the dielectric response", "qualified_as": {"refractive index": "of the electrons alone, at long wavelengths; not at the measured wavelength"}, "values": {"static permittivity": 6.17, "electronic permittivity": 5.14, "refractive index": 2.27}, "minus_measured": {"static permittivity": -0.33, "electronic permittivity": 0.3}, "vCPU_hours": 0.49, "longest_run": "Our DFT code, HSE06+D3 DFPT Γ-point phonons with their ground state (2 atoms, 7×7×7 k-mesh): 71 s on 16 vCPUs (Intel Xeon)"}, {"method": "HSEsol", "program": "our DFT code", "structure_from": "HSEsol", "calculation": "the dielectric response", "qualified_as": {"refractive index": "of the electrons alone, at long wavelengths; not at the measured wavelength"}, "values": {"static permittivity": 6.39, "electronic permittivity": 5.18, "refractive index": 2.28}, "minus_measured": {"static permittivity": -0.11, "electronic permittivity": 0.34}, "vCPU_hours": 0.42, "longest_run": "Our DFT code, HSEsol DFPT Γ-point phonons with their ground state (2 atoms, 7×7×7 k-mesh): 49 s on 16 vCPUs (Intel Xeon)"}, {"method": "PBE0", "program": "our DFT code", "structure_from": "PBE0", "calculation": "the dielectric response", "qualified_as": {"refractive index": "of the electrons alone, at long wavelengths; not at the measured wavelength"}, "values": {"static permittivity": 6.51, "electronic permittivity": 4.88, "refractive index": 2.21}, "minus_measured": {"static permittivity": 0.01, "electronic permittivity": 0.04}, "vCPU_hours": 0.75, "longest_run": "Our DFT code, PBE0 DFPT Γ-point phonons with their ground state (2 atoms, 7×7×7 k-mesh): 72 s on 16 vCPUs (Intel Xeon)"}, {"method": "r²SCAN+rVV10 with independent particles and HSE06's gap", "program": "our DFT code", "structure_from": "r²SCAN+rVV10", "calculation": "an absorption spectrum", "values": {"electronic permittivity": 5.32}, "minus_measured": {"electronic permittivity": 0.48}, "vCPU_hours": 0.057, "longest_run": "Our DFT code, r²SCAN+rVV10 single point with independent-particle optics (2 atoms, 7×7×7 k-mesh, 1 k-point for the optics, 5 empty bands): 16 s on 4 vCPUs (Intel Xeon)", "time_is_shared_with": ["r²SCAN+rVV10 with independent particles and HSE06's gap, at 589 nm", "r²SCAN+rVV10 with independent particles and HSE06's gap, at long wavelengths"]}, {"method": "r²SCAN+rVV10 with independent particles and HSE06's gap, at 589 nm", "program": "our DFT code", "structure_from": "r²SCAN+rVV10", "calculation": "an absorption spectrum", "qualified_as": {"refractive index": "not at the measured wavelength"}, "values": {"refractive index": 2.42}, "vCPU_hours": 0.057, "longest_run": "Our DFT code, r²SCAN+rVV10 single point with independent-particle optics (2 atoms, 7×7×7 k-mesh, 1 k-point for the optics, 5 empty bands): 16 s on 4 vCPUs (Intel Xeon)", "time_is_shared_with": ["r²SCAN+rVV10 with independent particles and HSE06's gap", "r²SCAN+rVV10 with independent particles and HSE06's gap, at long wavelengths"]}, {"method": "r²SCAN+rVV10 with independent particles and HSE06's gap, at long wavelengths", "program": "our DFT code", "structure_from": "r²SCAN+rVV10", "calculation": "an absorption spectrum", "qualified_as": {"refractive index": "not at the measured wavelength"}, "values": {"refractive index": 2.31}, "vCPU_hours": 0.057, "longest_run": "Our DFT code, r²SCAN+rVV10 single point with independent-particle optics (2 atoms, 7×7×7 k-mesh, 1 k-point for the optics, 5 empty bands): 16 s on 4 vCPUs (Intel Xeon)", "time_is_shared_with": ["r²SCAN+rVV10 with independent particles and HSE06's gap", "r²SCAN+rVV10 with independent particles and HSE06's gap, at 589 nm"]}, {"method": "r²SCAN0", "program": "our DFT code", "structure_from": "r²SCAN0", "calculation": "the dielectric response", "qualified_as": {"refractive index": "of the electrons alone, at long wavelengths; not at the measured wavelength"}, "values": {"static permittivity": 6.19, "electronic permittivity": 4.69, "refractive index": 2.17}, "minus_measured": {"static permittivity": -0.31, "electronic permittivity": -0.15}, "vCPU_hours": 0.82, "longest_run": "Our DFT code, r²SCAN0 DFPT permittivity and Born charges with their ground state (2 atoms, 7×7×7 k-mesh): 93 s on 16 vCPUs (Intel Xeon)"}, {"method": "r²SCANh", "program": "our DFT code", "structure_from": "r²SCANh", "calculation": "the dielectric response", "qualified_as": {"refractive index": "of the electrons alone, at long wavelengths; not at the measured wavelength"}, "values": {"static permittivity": 6.59, "electronic permittivity": 5.17, "refractive index": 2.27}, "minus_measured": {"static permittivity": 0.09, "electronic permittivity": 0.33}, "vCPU_hours": 0.54, "longest_run": "Our DFT code, r²SCANh DFPT Γ-point phonons with their ground state (2 atoms, 7×7×7 k-mesh): 53 s on 16 vCPUs (Intel Xeon)"}], "GW and the Bethe–Salpeter equation": [{"method": "r²SCAN+rVV10 with independent particles and G₀W₀'s gap", "program": "our DFT code", "structure_from": "r²SCAN+rVV10", "calculation": "an absorption spectrum", "values": {"electronic permittivity": 5.17}, "minus_measured": {"electronic permittivity": 0.33}, "vCPU_hours": 0.15, "longest_run": "Our DFT code, r²SCAN+rVV10 single point with independent-particle optics (2 atoms, 7×7×7 k-mesh, 11 empty bands, k·p interpolation between the k-points): 35 s on 4 vCPUs (Intel Xeon)", "time_is_shared_with": ["r²SCAN+rVV10 with independent particles and G₀W₀'s gap, at 589 nm", "r²SCAN+rVV10 with independent particles and G₀W₀'s gap, at long wavelengths"], "notes_on_the_results": {"notes": ["The compact d levels of Cu converge very slowly with the basis in GW, so where they form a band edge, the gap rests on our DFT code's correction for that basis, and may be off by a few tenths of an eV."]}}, {"method": "r²SCAN+rVV10 with independent particles and G₀W₀'s gap, at 589 nm", "program": "our DFT code", "structure_from": "r²SCAN+rVV10", "calculation": "an absorption spectrum", "qualified_as": {"refractive index": "not at the measured wavelength"}, "notes": ["A shift to G₀W₀'s gap, with no excitons to draw the absorption back down, tends to make the index and its dispersion too low, most where the gap is wide."], "values": {"refractive index": 2.37}, "vCPU_hours": 0.15, "longest_run": "Our DFT code, r²SCAN+rVV10 single point with independent-particle optics (2 atoms, 7×7×7 k-mesh, 11 empty bands, k·p interpolation between the k-points): 35 s on 4 vCPUs (Intel Xeon)", "time_is_shared_with": ["r²SCAN+rVV10 with independent particles and G₀W₀'s gap", "r²SCAN+rVV10 with independent particles and G₀W₀'s gap, at long wavelengths"], "notes_on_the_results": {"notes": ["The compact d levels of Cu converge very slowly with the basis in GW, so where they form a band edge, the gap rests on our DFT code's correction for that basis, and may be off by a few tenths of an eV."]}}, {"method": "r²SCAN+rVV10 with independent particles and G₀W₀'s gap, at long wavelengths", "program": "our DFT code", "structure_from": "r²SCAN+rVV10", "calculation": "an absorption spectrum", "qualified_as": {"refractive index": "not at the measured wavelength"}, "notes": ["A shift to G₀W₀'s gap, with no excitons to draw the absorption back down, tends to make the index and its dispersion too low, most where the gap is wide."], "values": {"refractive index": 2.27}, "vCPU_hours": 0.15, "longest_run": "Our DFT code, r²SCAN+rVV10 single point with independent-particle optics (2 atoms, 7×7×7 k-mesh, 11 empty bands, k·p interpolation between the k-points): 35 s on 4 vCPUs (Intel Xeon)", "time_is_shared_with": ["r²SCAN+rVV10 with independent particles and G₀W₀'s gap", "r²SCAN+rVV10 with independent particles and G₀W₀'s gap, at 589 nm"], "notes_on_the_results": {"notes": ["The compact d levels of Cu converge very slowly with the basis in GW, so where they form a band edge, the gap rests on our DFT code's correction for that basis, and may be off by a few tenths of an eV."]}}]}, "notes_on_the_results": {"notes_on_several_methods": [{"methods": ["LDA", "BLYP", "PBE", "PBEsol in our DFT code, on the structure from PBEsol", "revPBE", "RPBE", "PBE+D3", "revPBE+D3", "r²SCAN in our DFT code, on the structure from r²SCAN", "r²SCAN+D3"], "note": "The k-mesh may be coarse for the vibrations. It wasn't refined further, since a small error in their forces would change the static permittivity by under 4%."}]}}